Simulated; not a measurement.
{"formula": "CsErZnSe3", "space_group": "Cmcm", "property": "cell", "units": {"volume": "Å³ per atom", "a": "Å", "b": "Å", "c": "Å"}, "notes": ["The measured volume is a single paper's, mostly at room temperature, and other papers' can differ from it by 1 or 2%.", "A calculated cell leaves out zero-point and thermal expansion, unless its method names them.", "The starting structure is a measured one from the Crystallography Open Database, with 12 atoms in the primitive cell.", "Our PAW files hold the 4f electrons of Er in the core, as those of a trivalent ion, so its 4f moments and levels are left out unless a method treats that shell by name.", "A method without structure_from relaxed the crystal itself. Its time sums all of its runs on this crystal, with any search of magnetic orders. A method with structure_from starts from that ground state, whose runs its time leaves out, and so does one with relaxed_again_from, which then relaxes the crystal by its own method. Runs on elements and free atoms, which many crystals share, are mostly left out too. Machines differ, so like runs' times can differ severalfold. K-points are counted before symmetry."], "measured": [{"quantity": "volume", "value": 29.46, "conditions": "at 153 K", "source": "Mitchell et al., Inorganic Chemistry, 2002; COD 4317674"}, {"quantity": "a", "value": 4.117, "conditions": "at 153 K", "source": "Mitchell et al., Inorganic Chemistry, 2002; COD 4317674"}, {"quantity": "b", "value": 15.816, "conditions": "at 153 K", "source": "Mitchell et al., Inorganic Chemistry, 2002; COD 4317674"}, {"quantity": "c", "value": 10.857, "conditions": "at 153 K", "source": "Mitchell et al., Inorganic Chemistry, 2002; COD 4317674"}], "calculated": {"the local density approximation": [{"method": "LDA", "program": "our DFT code", "values": {"volume": 27.35, "a": 4.015, "b": 15.452, "c": 10.579}, "minus_measured": {"volume": -2.11, "a": -0.102, "b": -0.364, "c": -0.278}, "volume_above_measured_percent": -7.2, "vCPU_hours": 0.21, "longest_run": "Our DFT code, LDA relaxation (12 atoms, 48 k-points, 8 steps): 84 s on 4 vCPUs (Intel Xeon)"}], "GGAs": [{"method": "AM05", "program": "VASP 6.6.1", "values": {"volume": 29.61, "a": 4.096, "b": 16.1, "c": 10.776}, "minus_measured": {"volume": 0.15, "a": -0.021, "b": 0.284, "c": -0.081}, "volume_above_measured_percent": 0.5}, {"method": "BLYP", "program": "our DFT code", "values": {"volume": 33.11, "a": 4.256, "b": 16.699, "c": 11.18}, "minus_measured": {"volume": 3.65, "a": 0.139, "b": 0.883, "c": 0.323}, "volume_above_measured_percent": 12.4, "vCPU_hours": 0.26, "longest_run": "Our DFT code, BLYP relaxation (12 atoms, 48 k-points, 9 steps): 2.1 min on 4 vCPUs (Intel Xeon)"}, {"method": "PBE", "program": "VASP 6.6.1", "values": {"volume": 30.85, "a": 4.158, "b": 16.283, "c": 10.936}, "minus_measured": {"volume": 1.39, "a": 0.041, "b": 0.467, "c": 0.079}, "volume_above_measured_percent": 4.7}, {"method": "PBE", "program": "our DFT code", "values": {"volume": 30.81, "a": 4.156, "b": 16.272, "c": 10.934}, "minus_measured": {"volume": 1.35, "a": 0.039, "b": 0.456, "c": 0.077}, "volume_above_measured_percent": 4.6, "vCPU_hours": 0.2, "longest_run": "Our DFT code, PBE relaxation (12 atoms, 48 k-points, 6 steps): 73 s on 4 vCPUs (Intel Xeon)"}, {"method": "PBEsol", "program": "our DFT code", "values": {"volume": 28.72, "a": 4.069, "b": 15.806, "c": 10.718}, "minus_measured": {"volume": -0.74, "a": -0.048, "b": -0.01, "c": -0.139}, "volume_above_measured_percent": -2.5, "vCPU_hours": 0.22, "longest_run": "Our DFT code, PBEsol relaxation (12 atoms, 48 k-points, 7 steps): 82 s on 4 vCPUs (Intel Xeon)"}, {"method": "PBEsol", "program": "VASP 6.6.1", "values": {"volume": 28.75, "a": 4.075, "b": 15.792, "c": 10.725}, "minus_measured": {"volume": -0.71, "a": -0.042, "b": -0.024, "c": -0.132}, "volume_above_measured_percent": -2.4}, {"method": "revPBE", "program": "our DFT code", "values": {"volume": 32.37, "a": 4.208, "b": 16.691, "c": 11.061}, "minus_measured": {"volume": 2.91, "a": 0.091, "b": 0.875, "c": 0.204}, "volume_above_measured_percent": 9.9, "vCPU_hours": 0.22, "longest_run": "Our DFT code, revPBE relaxation (12 atoms, 48 k-points, 8 steps): 1.7 min on 4 vCPUs (Intel Xeon)"}, {"method": "RPBE", "program": "our DFT code", "values": {"volume": 32.84, "a": 4.225, "b": 16.796, "c": 11.109}, "minus_measured": {"volume": 3.38, "a": 0.108, "b": 0.98, "c": 0.252}, "volume_above_measured_percent": 11.5, "vCPU_hours": 0.25, "longest_run": "Our DFT code, RPBE relaxation (12 atoms, 48 k-points, 8 steps): 2.0 min on 4 vCPUs (Intel Xeon)"}], "GGAs with dispersion forces": [{"method": "BEEF-vdW", "program": "VASP 6.6.1", "values": {"volume": 31.33, "a": 4.186, "b": 16.345, "c": 10.989}, "minus_measured": {"volume": 1.87, "a": 0.069, "b": 0.529, "c": 0.132}, "volume_above_measured_percent": 6.4}, {"method": "optB86b-vdW", "program": "VASP 6.6.1", "values": {"volume": 29.1, "a": 4.103, "b": 15.765, "c": 10.796}, "minus_measured": {"volume": -0.36, "a": -0.014, "b": -0.051, "c": -0.061}, "volume_above_measured_percent": -1.2}, {"method": "optB88-vdW", "program": "VASP 6.6.1", "values": {"volume": 29.59, "a": 4.132, "b": 15.823, "c": 10.863}, "minus_measured": {"volume": 0.13, "a": 0.015, "b": 0.007, "c": 0.006}, "volume_above_measured_percent": 0.5}, {"method": "PBE+D3", "program": "our DFT code", "values": {"volume": 29.02, "a": 4.085, "b": 15.834, "c": 10.769}, "minus_measured": {"volume": -0.44, "a": -0.032, "b": 0.018, "c": -0.088}, "volume_above_measured_percent": -1.5, "vCPU_hours": 0.2, "longest_run": "Our DFT code, PBE+D3 relaxation (12 atoms, 48 k-points, 6 steps): 70 s on 4 vCPUs (Intel Xeon)"}, {"method": "rev-vdW-DF2", "program": "VASP 6.6.1", "values": {"volume": 29.23, "a": 4.109, "b": 15.798, "c": 10.807}, "minus_measured": {"volume": -0.23, "a": -0.008, "b": -0.018, "c": -0.05}, "volume_above_measured_percent": -0.8}, {"method": "revPBE+D3", "program": "our DFT code", "values": {"volume": 28.93, "a": 4.068, "b": 15.89, "c": 10.743}, "minus_measured": {"volume": -0.53, "a": -0.049, "b": 0.074, "c": -0.114}, "volume_above_measured_percent": -1.8, "vCPU_hours": 0.22, "longest_run": "Our DFT code, revPBE+D3 relaxation (12 atoms, 48 k-points, 7 steps): 98 s on 4 vCPUs (Intel Xeon)"}, {"method": "rVV10", "program": "VASP 6.6.1", "values": {"volume": 30.12, "a": 4.169, "b": 15.829, "c": 10.953}, "minus_measured": {"volume": 0.66, "a": 0.052, "b": 0.013, "c": 0.096}, "volume_above_measured_percent": 2.2}, {"method": "vdW-DF-cx", "program": "VASP 6.6.1", "values": {"volume": 28.81, "a": 4.083, "b": 15.749, "c": 10.752}, "minus_measured": {"volume": -0.65, "a": -0.034, "b": -0.067, "c": -0.105}, "volume_above_measured_percent": -2.2}, {"method": "vdW-DF2", "program": "VASP 6.6.1", "values": {"volume": 32.53, "a": 4.276, "b": 16.301, "c": 11.199}, "minus_measured": {"volume": 3.07, "a": 0.159, "b": 0.485, "c": 0.342}, "volume_above_measured_percent": 10.4}, {"method": "vdW-DF3-opt2", "program": "VASP 6.6.1", "values": {"volume": 28.98, "a": 4.099, "b": 15.734, "c": 10.785}, "minus_measured": {"volume": -0.48, "a": -0.018, "b": -0.082, "c": -0.072}, "volume_above_measured_percent": -1.6}], "meta-GGAs": [{"method": "LAK", "program": "VASP 6.6.1", "values": {"volume": 30.88, "a": 4.18, "b": 16.116, "c": 11}, "minus_measured": {"volume": 1.42, "a": 0.063, "b": 0.3, "c": 0.143}, "volume_above_measured_percent": 4.8}, {"method": "MS2", "program": "VASP 6.6.1", "values": {"volume": 29.66, "a": 4.102, "b": 16.077, "c": 10.794}, "minus_measured": {"volume": 0.2, "a": -0.015, "b": 0.261, "c": -0.063}, "volume_above_measured_percent": 0.7}, {"method": "revTPSS", "program": "VASP 6.6.1", "values": {"volume": 29.83, "a": 4.108, "b": 16.129, "c": 10.806}, "minus_measured": {"volume": 0.37, "a": -0.009, "b": 0.313, "c": -0.051}, "volume_above_measured_percent": 1.3}, {"method": "r²SCAN", "program": "our DFT code", "values": {"volume": 30.02, "a": 4.122, "b": 16.078, "c": 10.87}, "minus_measured": {"volume": 0.56, "a": 0.005, "b": 0.262, "c": 0.013}, "volume_above_measured_percent": 1.9, "vCPU_hours": 0.17, "longest_run": "Our DFT code, r²SCAN single point (12 atoms, 48 k-points, spin-polarised): 40 s on 4 vCPUs (Intel Xeon)"}, {"method": "r²SCAN", "program": "VASP 6.6.1", "values": {"volume": 30.04, "a": 4.124, "b": 16.074, "c": 10.878}, "minus_measured": {"volume": 0.58, "a": 0.007, "b": 0.258, "c": 0.021}, "volume_above_measured_percent": 2.0}, {"method": "r²SCAN+D3", "program": "our DFT code", "values": {"volume": 29.2, "a": 4.094, "b": 15.843, "c": 10.805}, "minus_measured": {"volume": -0.26, "a": -0.023, "b": 0.027, "c": -0.052}, "volume_above_measured_percent": -0.9, "vCPU_hours": 0.17, "longest_run": "Our DFT code, r²SCAN+D3 single point (12 atoms, 48 k-points, spin-polarised): 40 s on 4 vCPUs (Intel Xeon)"}, {"method": "r²SCAN+D4", "program": "our DFT code", "values": {"volume": 29.54, "a": 4.106, "b": 15.943, "c": 10.832}, "minus_measured": {"volume": 0.08, "a": -0.011, "b": 0.127, "c": -0.025}, "volume_above_measured_percent": 0.3, "vCPU_hours": 0.18, "longest_run": "Our DFT code, r²SCAN+D4 single point (12 atoms, 48 k-points, spin-polarised): 40 s on 4 vCPUs (Intel Xeon)"}, {"method": "r²SCAN+rVV10", "program": "our DFT code", "values": {"volume": 29.09, "a": 4.092, "b": 15.799, "c": 10.8}, "minus_measured": {"volume": -0.37, "a": -0.025, "b": -0.017, "c": -0.057}, "volume_above_measured_percent": -1.2, "vCPU_hours": 0.18, "longest_run": "Our DFT code, r²SCAN+rVV10 single point (12 atoms, 48 k-points, spin-polarised): 41 s on 4 vCPUs (Intel Xeon)"}, {"method": "SCAN", "program": "VASP 6.6.1", "values": {"volume": 29.69, "a": 4.108, "b": 16.025, "c": 10.826}, "minus_measured": {"volume": 0.23, "a": -0.009, "b": 0.209, "c": -0.031}, "volume_above_measured_percent": 0.8}], "hybrid functionals": [{"method": "B3LYP", "program": "our DFT code", "values": {"volume": 32.16, "a": 4.22, "b": 16.494, "c": 11.089}, "minus_measured": {"volume": 2.7, "a": 0.103, "b": 0.678, "c": 0.232}, "volume_above_measured_percent": 9.2, "vCPU_hours": 2.1, "longest_run": "Our DFT code, B3LYP relaxation (12 atoms, 20 k-points, 6 steps): 5.8 min on 16 vCPUs (AMD EPYC)"}, {"method": "HSE06", "program": "our DFT code", "values": {"volume": 30.41, "a": 4.142, "b": 16.157, "c": 10.905}, "minus_measured": {"volume": 0.95, "a": 0.025, "b": 0.341, "c": 0.048}, "volume_above_measured_percent": 3.2, "vCPU_hours": 2.0, "longest_run": "Our DFT code, HSE06 relaxation (12 atoms, 20 k-points, 5 steps): 5.0 min on 16 vCPUs (AMD EPYC)"}, {"method": "HSE06+D3", "program": "our DFT code", "values": {"volume": 28.04, "a": 4.052, "b": 15.514, "c": 10.705}, "minus_measured": {"volume": -1.42, "a": -0.065, "b": -0.302, "c": -0.152}, "volume_above_measured_percent": -4.8, "vCPU_hours": 5.2, "longest_run": "Our DFT code, HSE06+D3 relaxation (12 atoms, 20 k-points, 6 steps): 16 min on 16 vCPUs (AMD EPYC)"}, {"method": "HSEsol", "program": "our DFT code", "values": {"volume": 28.97, "a": 4.086, "b": 15.815, "c": 10.76}, "minus_measured": {"volume": -0.49, "a": -0.031, "b": -0.001, "c": -0.097}, "volume_above_measured_percent": -1.6, "vCPU_hours": 2.6, "longest_run": "Our DFT code, HSEsol relaxation (12 atoms, 20 k-points, 6 steps): 6.2 min on 16 vCPUs (Intel Xeon)"}, {"method": "PBE0", "program": "our DFT code", "values": {"volume": 30.35, "a": 4.139, "b": 16.142, "c": 10.9}, "minus_measured": {"volume": 0.89, "a": 0.022, "b": 0.326, "c": 0.043}, "volume_above_measured_percent": 3.0, "vCPU_hours": 2.1, "longest_run": "Our DFT code, PBE0 relaxation (12 atoms, 20 k-points, 5 steps): 4.5 min on 16 vCPUs (AMD EPYC)"}, {"method": "r²SCAN0", "program": "our DFT code", "values": {"volume": 29.95, "a": 4.12, "b": 16.046, "c": 10.871}, "minus_measured": {"volume": 0.49, "a": 0.003, "b": 0.23, "c": 0.014}, "volume_above_measured_percent": 1.7, "vCPU_hours": 1.9, "longest_run": "Our DFT code, r²SCAN0 relaxation (12 atoms, 20 k-points, 4 steps): 3.8 min on 16 vCPUs (AMD EPYC)"}, {"method": "r²SCANh", "program": "our DFT code", "values": {"volume": 29.99, "a": 4.122, "b": 16.063, "c": 10.87}, "minus_measured": {"volume": 0.53, "a": 0.005, "b": 0.247, "c": 0.013}, "volume_above_measured_percent": 1.8, "vCPU_hours": 1.8, "longest_run": "Our DFT code, r²SCANh relaxation (12 atoms, 20 k-points, 4 steps): 4.0 min on 16 vCPUs (AMD EPYC)"}]}, "without_a_value": [{"methods": ["HSE06 in VASP"], "why": "Our set-up doesn't run it."}, {"methods": ["r²SCAN in ABINIT"], "why": "Our set-up doesn't run it."}, {"methods": ["r²SCAN-L in VASP"], "why": "Our set-up doesn't run it."}, {"methods": ["OFR2 in VASP"], "why": "Our set-up doesn't run it."}]}